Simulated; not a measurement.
{"formula": "K2CrO4", "space_group": "Pnma", "property": "cell", "units": {"volume": "Å³ per atom", "a": "Å", "b": "Å", "c": "Å"}, "notes": ["The measured volume is a single paper's, mostly at room temperature, and other papers' can differ from it by 1 or 2%.", "A calculated cell leaves out zero-point and thermal expansion, unless its method names them.", "The starting structure is a measured one from the Crystallography Open Database, with 28 atoms in the primitive cell.", "The ground states with a U are in PBE+U (U = 2.8 eV on Cr).", "A method without structure_from relaxed the crystal itself. Its time sums all of its runs on this crystal, with any search of magnetic orders. A method with structure_from starts from that ground state, whose runs its time leaves out, and so does one with relaxed_again_from, which then relaxes the crystal by its own method. Runs on elements and free atoms, which many crystals share, are mostly left out too. Machines differ, so like runs' times can differ severalfold. K-points are counted before symmetry."], "measured": [{"quantity": "volume", "value": 16.84, "conditions": "at an unlisted temperature", "source": "McGinnety, Acta Crystallographica B, 1972; COD 9007570"}, {"quantity": "a", "value": 7.663, "conditions": "at an unlisted temperature", "source": "McGinnety, Acta Crystallographica B, 1972; COD 9007570"}, {"quantity": "b", "value": 5.922, "conditions": "at an unlisted temperature", "source": "McGinnety, Acta Crystallographica B, 1972; COD 9007570"}, {"quantity": "c", "value": 10.388, "conditions": "at an unlisted temperature", "source": "McGinnety, Acta Crystallographica B, 1972; COD 9007570"}], "calculated": {"learned potentials": [{"method": "PET-OMATPES (a learned potential that was trained on r²SCAN), at its own relaxed structure and not DFT's", "program": "UPET 0.3.1; MACE 0.3.16; ASE 3.30", "calculation": "a look by learned potentials", "values": {"volume": 16.52}, "minus_measured": {"volume": -0.32}, "vCPU_hours": 1.1, "longest_run": "The learned potentials MACE-MPA-0, PET-MAD, PET-OMat and PET-OMATPES, relaxation in each (44 atoms): 2.3 min on 4 vCPUs (AMD EPYC)"}], "the local density approximation": [{"method": "LDA", "program": "our DFT code", "values": {"volume": 15.1, "a": 7.445, "b": 5.648, "c": 10.052}, "minus_measured": {"volume": -1.74, "a": -0.218, "b": -0.274, "c": -0.336}, "volume_above_measured_percent": -10.3, "vCPU_hours": 0.29, "longest_run": "Our DFT code, LDA relaxation (28 atoms, 24 k-points, 10 steps): 82 s on 4 vCPUs (Intel Xeon)"}], "GGAs": [{"method": "AM05", "program": "VASP 6.6.1", "values": {"volume": 17.26, "a": 7.699, "b": 5.967, "c": 10.52}, "minus_measured": {"volume": 0.42, "a": 0.036, "b": 0.045, "c": 0.132}, "volume_above_measured_percent": 2.5}, {"method": "BLYP", "program": "our DFT code", "caution": "Some of these results are doubtful; see the notes after them.", "values": {"volume": 18.91}, "minus_measured": {"volume": 2.07}, "volume_above_measured_percent": 12.3, "vCPU_hours": 0.44, "longest_run": "Our DFT code, BLYP relaxation (28 atoms, 24 k-points, 24 steps): 3.7 min on 4 vCPUs (Intel Xeon)", "notes_on_the_results": {"notes": ["Its relaxation moved far from the starting structure, so its bonding may differ from the real crystal's."]}}, {"method": "PBE", "program": "VASP 6.6.1", "values": {"volume": 17.64, "a": 7.759, "b": 6.019, "c": 10.578}, "minus_measured": {"volume": 0.8, "a": 0.096, "b": 0.097, "c": 0.19}, "volume_above_measured_percent": 4.8}, {"method": "PBE", "program": "our DFT code", "values": {"volume": 17.77, "a": 7.767, "b": 6.064, "c": 10.562}, "minus_measured": {"volume": 0.93, "a": 0.104, "b": 0.142, "c": 0.174}, "volume_above_measured_percent": 5.5, "vCPU_hours": 0.2, "longest_run": "Our DFT code, PBE relaxation (28 atoms, 24 k-points, 12 steps): 83 s on 4 vCPUs (AMD EPYC)"}, {"method": "PBEsol", "program": "our DFT code", "values": {"volume": 16.48, "a": 7.612, "b": 5.859, "c": 10.349}, "minus_measured": {"volume": -0.36, "a": -0.051, "b": -0.063, "c": -0.039}, "volume_above_measured_percent": -2.1, "vCPU_hours": 0.24, "longest_run": "Our DFT code, PBEsol relaxation (28 atoms, 24 k-points, 7 steps): 65 s on 4 vCPUs (Intel Xeon)"}, {"method": "PBEsol", "program": "VASP 6.6.1", "values": {"volume": 16.46, "a": 7.612, "b": 5.85, "c": 10.347}, "minus_measured": {"volume": -0.38, "a": -0.051, "b": -0.072, "c": -0.041}, "volume_above_measured_percent": -2.3}, {"method": "revPBE", "program": "our DFT code", "caution": "Some of these results are doubtful; see the notes after them.", "values": {"volume": 20.15}, "minus_measured": {"volume": 3.31}, "volume_above_measured_percent": 19.7, "vCPU_hours": 1.3, "longest_run": "Our DFT code, revPBE relaxation (28 atoms, 24 k-points, 32 steps): 4.2 min on 4 vCPUs (AMD EPYC)", "notes_on_the_results": {"notes": ["Its relaxation moved far from the starting structure, so its bonding may differ from the real crystal's."]}}, {"method": "RPBE", "program": "our DFT code", "caution": "Some of these results are doubtful; see the notes after them.", "values": {"volume": 19.75}, "minus_measured": {"volume": 2.91}, "volume_above_measured_percent": 17.3, "vCPU_hours": 0.41, "longest_run": "Our DFT code, RPBE relaxation (28 atoms, 24 k-points, 20 steps): 3.3 min on 4 vCPUs (Intel Xeon)", "notes_on_the_results": {"notes": ["Its relaxation moved far from the starting structure, so its bonding may differ from the real crystal's."]}}], "GGAs with dispersion forces": [{"method": "BEEF-vdW", "program": "VASP 6.6.1", "values": {"volume": 18.17, "a": 7.824, "b": 6.095, "c": 10.668}, "minus_measured": {"volume": 1.33, "a": 0.161, "b": 0.173, "c": 0.28}, "volume_above_measured_percent": 7.9}, {"method": "optB86b-vdW", "program": "VASP 6.6.1", "values": {"volume": 16.43, "a": 7.631, "b": 5.84, "c": 10.322}, "minus_measured": {"volume": -0.41, "a": -0.032, "b": -0.082, "c": -0.066}, "volume_above_measured_percent": -2.4}, {"method": "optB88-vdW", "program": "VASP 6.6.1", "values": {"volume": 16.46, "a": 7.628, "b": 5.848, "c": 10.329}, "minus_measured": {"volume": -0.38, "a": -0.035, "b": -0.074, "c": -0.059}, "volume_above_measured_percent": -2.3}, {"method": "PBE+D3", "program": "our DFT code", "values": {"volume": 16.79, "a": 7.657, "b": 5.905, "c": 10.4}, "minus_measured": {"volume": -0.05, "a": -0.006, "b": -0.017, "c": 0.012}, "volume_above_measured_percent": -0.3, "vCPU_hours": 0.2, "longest_run": "Our DFT code, PBE+D3 relaxation (28 atoms, 24 k-points, 6 steps): 42 s on 4 vCPUs (AMD EPYC)"}, {"method": "rev-vdW-DF2", "program": "VASP 6.6.1", "values": {"volume": 16.57, "a": 7.641, "b": 5.868, "c": 10.346}, "minus_measured": {"volume": -0.27, "a": -0.022, "b": -0.054, "c": -0.042}, "volume_above_measured_percent": -1.6}, {"method": "revPBE+D3", "program": "our DFT code", "values": {"volume": 17.28, "a": 7.726, "b": 5.965, "c": 10.5}, "minus_measured": {"volume": 0.44, "a": 0.063, "b": 0.043, "c": 0.112}, "volume_above_measured_percent": 2.7, "vCPU_hours": 0.19, "longest_run": "Our DFT code, revPBE+D3 relaxation (28 atoms, 24 k-points, 6 steps): 54 s on 4 vCPUs (Intel Xeon)"}, {"method": "rVV10", "program": "VASP 6.6.1", "values": {"volume": 16.5, "a": 7.632, "b": 5.853, "c": 10.34}, "minus_measured": {"volume": -0.34, "a": -0.031, "b": -0.069, "c": -0.048}, "volume_above_measured_percent": -2.0}, {"method": "vdW-DF-cx", "program": "VASP 6.6.1", "values": {"volume": 16.67, "a": 7.657, "b": 5.875, "c": 10.377}, "minus_measured": {"volume": -0.17, "a": -0.006, "b": -0.047, "c": -0.011}, "volume_above_measured_percent": -1.0}, {"method": "vdW-DF2", "program": "VASP 6.6.1", "values": {"volume": 17.46, "a": 7.731, "b": 6.015, "c": 10.515}, "minus_measured": {"volume": 0.62, "a": 0.068, "b": 0.093, "c": 0.127}, "volume_above_measured_percent": 3.7}, {"method": "vdW-DF3-opt2", "program": "VASP 6.6.1", "values": {"volume": 16.28, "a": 7.604, "b": 5.824, "c": 10.293}, "minus_measured": {"volume": -0.56, "a": -0.059, "b": -0.098, "c": -0.095}, "volume_above_measured_percent": -3.3}], "meta-GGAs": [{"method": "LAK", "program": "VASP 6.6.1", "values": {"volume": 16.28, "a": 7.589, "b": 5.837, "c": 10.291}, "minus_measured": {"volume": -0.56, "a": -0.074, "b": -0.085, "c": -0.097}, "volume_above_measured_percent": -3.3}, {"method": "MS2", "program": "VASP 6.6.1", "values": {"volume": 16.68, "a": 7.647, "b": 5.881, "c": 10.387}, "minus_measured": {"volume": -0.16, "a": -0.016, "b": -0.041, "c": -0.001}, "volume_above_measured_percent": -0.9}, {"method": "revTPSS", "program": "VASP 6.6.1", "values": {"volume": 17.24, "a": 7.717, "b": 5.951, "c": 10.513}, "minus_measured": {"volume": 0.4, "a": 0.054, "b": 0.029, "c": 0.125}, "volume_above_measured_percent": 2.4}, {"method": "r²SCAN", "program": "our DFT code", "values": {"volume": 16.52, "a": 7.632, "b": 5.857, "c": 10.349}, "minus_measured": {"volume": -0.32, "a": -0.031, "b": -0.065, "c": -0.039}, "volume_above_measured_percent": -1.9, "vCPU_hours": 0.4, "longest_run": "Our DFT code, r²SCAN relaxation (28 atoms, 24 k-points, 7 steps): 54 s on 16 vCPUs (AMD EPYC)"}, {"method": "r²SCAN", "program": "VASP 6.6.1", "values": {"volume": 16.49, "a": 7.628, "b": 5.853, "c": 10.342}, "minus_measured": {"volume": -0.35, "a": -0.035, "b": -0.069, "c": -0.046}, "volume_above_measured_percent": -2.1}, {"method": "r²SCAN", "program": "ABINIT 10.8.3", "values": {"volume": 16.53, "a": 7.633, "b": 5.86, "c": 10.346}, "minus_measured": {"volume": -0.31, "a": -0.03, "b": -0.062, "c": -0.042}, "volume_above_measured_percent": -1.8}, {"method": "r²SCAN+D3", "program": "our DFT code", "values": {"volume": 16.13, "a": 7.59, "b": 5.797, "c": 10.264}, "minus_measured": {"volume": -0.71, "a": -0.073, "b": -0.125, "c": -0.124}, "volume_above_measured_percent": -4.2, "vCPU_hours": 0.48, "longest_run": "Our DFT code, r²SCAN+D3 single point (28 atoms, 24 k-points, spin-polarised): 73 s on 4 vCPUs (Intel Xeon)"}, {"method": "r²SCAN+D4", "program": "our DFT code", "values": {"volume": 16.28, "a": 7.608, "b": 5.817, "c": 10.301}, "minus_measured": {"volume": -0.56, "a": -0.055, "b": -0.105, "c": -0.087}, "volume_above_measured_percent": -3.3, "vCPU_hours": 0.66, "longest_run": "Our DFT code, r²SCAN+D4 relaxation (28 atoms, 24 k-points, 8 steps): 76 s on 16 vCPUs (AMD EPYC)"}, {"method": "r²SCAN+rVV10", "program": "our DFT code", "values": {"volume": 16.0, "a": 7.587, "b": 5.771, "c": 10.234}, "minus_measured": {"volume": -0.84, "a": -0.076, "b": -0.151, "c": -0.154}, "volume_above_measured_percent": -4.9, "vCPU_hours": 0.57, "H100_GPU_hours": 0.0011, "longest_run": "Our DFT code, r²SCAN+rVV10 relaxation (28 atoms, 24 k-points, 10 steps): 89 s on 16 vCPUs (AMD EPYC)"}, {"method": "SCAN", "program": "VASP 6.6.1", "values": {"volume": 16.23, "a": 7.595, "b": 5.82, "c": 10.282}, "minus_measured": {"volume": -0.61, "a": -0.068, "b": -0.102, "c": -0.106}, "volume_above_measured_percent": -3.6}], "functionals with a Hubbard U": [{"method": "PBE+U", "program": "our DFT code", "values": {"volume": 17.8, "a": 7.77, "b": 6.072, "c": 10.561}, "minus_measured": {"volume": 0.96, "a": 0.107, "b": 0.15, "c": 0.173}, "volume_above_measured_percent": 5.7, "vCPU_hours": 0.33, "longest_run": "Our DFT code, PBE+U relaxation (28 atoms, 24 k-points, 12 steps): 1.9 min on 4 vCPUs (AMD EPYC)"}], "hybrid functionals": [{"method": "B3LYP", "program": "our DFT code", "values": {"volume": 17.83, "a": 7.786, "b": 6.119, "c": 10.48}, "minus_measured": {"volume": 0.99, "a": 0.123, "b": 0.197, "c": 0.092}, "volume_above_measured_percent": 5.9, "vCPU_hours": 7.7, "longest_run": "Our DFT code, B3LYP relaxation (28 atoms, 8 k-points, 14 steps): 15 min on 16 vCPUs (AMD EPYC)"}, {"method": "HSE06", "program": "our DFT code", "values": {"volume": 17.19, "a": 7.684, "b": 5.981, "c": 10.47}, "minus_measured": {"volume": 0.35, "a": 0.021, "b": 0.059, "c": 0.082}, "volume_above_measured_percent": 2.1, "vCPU_hours": 7.0, "longest_run": "Our DFT code, HSE06 relaxation (28 atoms, 8 k-points, 10 steps): 12 min on 16 vCPUs (Intel Xeon)"}, {"method": "HSE06+D3", "program": "our DFT code", "values": {"volume": 16.04, "a": 7.56, "b": 5.795, "c": 10.251}, "minus_measured": {"volume": -0.8, "a": -0.103, "b": -0.127, "c": -0.137}, "volume_above_measured_percent": -4.7, "vCPU_hours": 5.7, "longest_run": "Our DFT code, HSE06+D3 relaxation (28 atoms, 8 k-points, 6 steps): 7.5 min on 16 vCPUs (Intel Xeon)"}, {"method": "HSEsol", "program": "our DFT code", "values": {"volume": 16.25, "a": 7.573, "b": 5.83, "c": 10.304}, "minus_measured": {"volume": -0.59, "a": -0.09, "b": -0.092, "c": -0.084}, "volume_above_measured_percent": -3.5, "vCPU_hours": 5.2, "longest_run": "Our DFT code, HSEsol single point (28 atoms, 8 k-points, spin-polarised): 4.6 min on 16 vCPUs (AMD EPYC)"}, {"method": "PBE0", "program": "our DFT code", "values": {"volume": 17.15, "a": 7.68, "b": 5.975, "c": 10.467}, "minus_measured": {"volume": 0.31, "a": 0.017, "b": 0.053, "c": 0.079}, "volume_above_measured_percent": 1.9, "vCPU_hours": 7.3, "longest_run": "Our DFT code, PBE0 relaxation (28 atoms, 8 k-points, 10 steps): 12 min on 16 vCPUs (Intel Xeon)"}, {"method": "r²SCAN0", "program": "our DFT code", "values": {"volume": 16.32, "a": 7.596, "b": 5.836, "c": 10.31}, "minus_measured": {"volume": -0.52, "a": -0.067, "b": -0.086, "c": -0.078}, "volume_above_measured_percent": -3.1, "vCPU_hours": 7.2, "longest_run": "Our DFT code, r²SCAN0 single point (28 atoms, 8 k-points, spin-polarised): 8.0 min on 16 vCPUs (Intel Xeon)"}, {"method": "r²SCANh", "program": "our DFT code", "values": {"volume": 16.44, "a": 7.619, "b": 5.847, "c": 10.333}, "minus_measured": {"volume": -0.4, "a": -0.044, "b": -0.075, "c": -0.055}, "volume_above_measured_percent": -2.4, "vCPU_hours": 6.2, "longest_run": "Our DFT code, r²SCANh relaxation (28 atoms, 8 k-points, 6 steps): 7.3 min on 16 vCPUs (AMD EPYC)"}]}, "without_a_value": [{"methods": ["r²SCAN-L in VASP"], "why": "Our set-up doesn't run it."}, {"methods": ["OFR2 in VASP"], "why": "Our set-up doesn't run it."}]}